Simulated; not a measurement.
{"formula": "SnS", "space_group": "Pnma", "property": "thermal conductivity of the lattice", "units": {"thermal conductivity of the lattice": "W/(m K)"}, "notes": ["Defects scatter too, so a real sample's value tends to lie below a perfect crystal's.", "The starting structure is a measured one from the Crystallography Open Database, with 8 atoms in the primitive cell.", "A method without structure_from relaxed the crystal itself. Its time sums all of its runs on this crystal, with any search of magnetic orders. A method with structure_from starts from that ground state, whose runs its time leaves out, and so does one with relaxed_again_from, which then relaxes the crystal by its own method. Runs on elements and free atoms, which many crystals share, are mostly left out too. Machines differ, so like runs' times can differ severalfold. K-points are counted before symmetry."], "measured": [{"quantity": "thermal conductivity of the lattice", "value": 2.42, "conditions": "a mean over the three axes, at 300 K, by the light flash method, on single crystals", "source": "Lanigan-Atkins et al., Nature Communications, 2020"}], "calculated": {"other methods": [{"method": "Slack's formula on r²SCAN's elastic constants, at 300 K", "program": "dft", "structure_from": "r²SCAN", "calculation": "Christoffel's equation for sound", "qualified_as": {"thermal conductivity of the lattice": "a mean over directions"}, "notes": ["This is Slack's formula, with a Grüneisen parameter that is only guessed from Poisson's ratio. No scattering of phonons was calculated, and it is often over twofold off.", "r²SCAN has no long-range dispersion forces, so any speed that rests on contacts between neutral layers, chains or molecules is unsure."], "values": {"thermal conductivity of the lattice": 3.15}, "minus_measured": {"thermal conductivity of the lattice": 0.73}, "vCPU_hours": 0.68, "longest_run": "r²SCAN relaxation in a fixed cell for the elastic constants (8 atoms, 100 k-points, 6 steps): 31 s on 16 vCPUs (AMD EPYC)"}]}}